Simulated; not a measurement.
{"formula": "Na2Te", "space_group": "Fm-3m", "property": "cell", "units": {"volume": "Å³ per atom", "a": "Å"}, "notes": ["The measured volume is a single paper's, mostly at room temperature, and other papers' can differ from it by 1 or 2%.", "A calculated cell leaves out zero-point and thermal expansion, unless its method names them.", "The starting structure is a measured one from the Crystallography Open Database, with 3 atoms in the primitive cell.", "A method without structure_from relaxed the crystal itself. Its time sums all of its runs on this crystal, with any search of magnetic orders. A method with structure_from starts from that ground state, whose runs its time leaves out, and so does one with relaxed_again_from, which then relaxes the crystal by its own method. Runs on elements and free atoms, which many crystals share, are mostly left out too. Machines differ, so like runs' times can differ severalfold. K-points are counted before symmetry."], "measured": [{"quantity": "volume", "value": 32.83, "conditions": "at an unlisted temperature", "source": "Klemm et al., Zeitschrift für anorganische und allgemeine Chemie 241, 281, 1939; COD 1538741", "remark": "Cells that old were often given in kX units, and so may be 0.2% too short."}, {"quantity": "a", "value": 7.331, "conditions": "at an unlisted temperature", "source": "Klemm et al., Zeitschrift für anorganische und allgemeine Chemie 241, 281, 1939; COD 1538741"}], "calculated": {"learned potentials": [{"method": "MACE-MPA-0 (a learned potential that was trained on PBE), at its own relaxed structure and not DFT's", "program": "UPET 0.3.1; MACE 0.3.16; ASE 3.30", "calculation": "a look by learned potentials", "values": {"volume": 32.4}, "minus_measured": {"volume": -0.43}, "vCPU_hours": 0.18, "longest_run": "The learned potentials MACE-MPA-0, PET-MAD, PET-OMat and PET-OMATPES, relaxation in each (16 atoms): 32 s on 4 vCPUs (AMD EPYC)", "time_is_shared_with": ["PET-MAD", "PET-OMATPES", "PET-OMat"]}, {"method": "PET-MAD (a learned potential that was trained on r²SCAN), at its own relaxed structure and not DFT's", "program": "UPET 0.3.1; MACE 0.3.16; ASE 3.30", "calculation": "a look by learned potentials", "values": {"volume": 31.97}, "minus_measured": {"volume": -0.86}, "vCPU_hours": 0.18, "longest_run": "The learned potentials MACE-MPA-0, PET-MAD, PET-OMat and PET-OMATPES, relaxation in each (16 atoms): 32 s on 4 vCPUs (AMD EPYC)", "time_is_shared_with": ["PET-OMATPES", "PET-OMat", "MACE-MPA-0"]}, {"method": "PET-OMat (a learned potential that was trained on PBE), at its own relaxed structure and not DFT's", "program": "UPET 0.3.1; MACE 0.3.16; ASE 3.30", "calculation": "a look by learned potentials", "values": {"volume": 32.89}, "minus_measured": {"volume": 0.06}, "vCPU_hours": 0.18, "longest_run": "The learned potentials MACE-MPA-0, PET-MAD, PET-OMat and PET-OMATPES, relaxation in each (16 atoms): 32 s on 4 vCPUs (AMD EPYC)", "time_is_shared_with": ["PET-MAD", "PET-OMATPES", "MACE-MPA-0"]}, {"method": "PET-OMATPES (a learned potential that was trained on r²SCAN), at its own relaxed structure and not DFT's", "program": "UPET 0.3.1; MACE 0.3.16; ASE 3.30", "calculation": "a look by learned potentials", "values": {"volume": 31.97}, "minus_measured": {"volume": -0.86}, "vCPU_hours": 0.18, "longest_run": "The learned potentials MACE-MPA-0, PET-MAD, PET-OMat and PET-OMATPES, relaxation in each (16 atoms): 32 s on 4 vCPUs (AMD EPYC)", "time_is_shared_with": ["PET-MAD", "PET-OMat", "MACE-MPA-0"]}], "the local density approximation": [{"method": "LDA", "program": "our DFT code", "values": {"volume": 29.98, "a": 7.112}, "minus_measured": {"volume": -2.85, "a": -0.219}, "volume_above_measured_percent": -8.7, "vCPU_hours": 0.021, "longest_run": "Our DFT code, LDA relaxation (3 atoms, 5×5×5 k-mesh, 4 steps): 2 s on 4 vCPUs (AMD EPYC)"}], "GGAs": [{"method": "AM05", "program": "VASP 6.6.1", "values": {"volume": 32.6, "a": 7.313}, "minus_measured": {"volume": -0.23, "a": -0.018}, "volume_above_measured_percent": -0.7}, {"method": "BLYP", "program": "our DFT code", "values": {"volume": 33.97, "a": 7.415}, "minus_measured": {"volume": 1.14, "a": 0.084}, "volume_above_measured_percent": 3.5, "vCPU_hours": 0.023, "longest_run": "Our DFT code, BLYP relaxation (3 atoms, 5×5×5 k-mesh, 5 steps): 5 s on 4 vCPUs (AMD EPYC)"}, {"method": "PBE", "program": "VASP 6.6.1", "values": {"volume": 32.92, "a": 7.338}, "minus_measured": {"volume": 0.09, "a": 0.007}, "volume_above_measured_percent": 0.3}, {"method": "PBE", "program": "our DFT code", "values": {"volume": 32.86, "a": 7.333}, "minus_measured": {"volume": 0.03, "a": 0.002}, "volume_above_measured_percent": 0.1, "vCPU_hours": 0.024, "longest_run": "Our DFT code, PBE single point (3 atoms, 5×5×5 k-mesh, spin-polarised): 3 s on 4 vCPUs (AMD EPYC)"}, {"method": "PBEsol", "program": "our DFT code", "values": {"volume": 31.72, "a": 7.247}, "minus_measured": {"volume": -1.11, "a": -0.084}, "volume_above_measured_percent": -3.4, "vCPU_hours": 0.024, "longest_run": "Our DFT code, PBEsol single point (3 atoms, 5×5×5 k-mesh, spin-polarised): 3 s on 4 vCPUs (AMD EPYC)"}, {"method": "PBEsol", "program": "VASP 6.6.1", "values": {"volume": 31.86, "a": 7.258}, "minus_measured": {"volume": -0.97, "a": -0.073}, "volume_above_measured_percent": -3.0}, {"method": "revPBE", "program": "our DFT code", "values": {"volume": 34.35, "a": 7.443}, "minus_measured": {"volume": 1.52, "a": 0.112}, "volume_above_measured_percent": 4.6, "vCPU_hours": 0.024, "longest_run": "Our DFT code, revPBE relaxation (3 atoms, 5×5×5 k-mesh, 5 steps): 7 s on 4 vCPUs (AMD EPYC)"}, {"method": "RPBE", "program": "our DFT code", "values": {"volume": 34.54, "a": 7.456}, "minus_measured": {"volume": 1.71, "a": 0.125}, "volume_above_measured_percent": 5.2, "vCPU_hours": 0.019, "longest_run": "Our DFT code, RPBE relaxation (3 atoms, 5×5×5 k-mesh, 5 steps): 2 s on 4 vCPUs (AMD EPYC)"}], "GGAs with dispersion forces": [{"method": "BEEF-vdW", "program": "VASP 6.6.1", "values": {"volume": 33.14, "a": 7.354}, "minus_measured": {"volume": 0.31, "a": 0.023}, "volume_above_measured_percent": 0.9}, {"method": "optB86b-vdW", "program": "VASP 6.6.1", "values": {"volume": 32.12, "a": 7.278}, "minus_measured": {"volume": -0.71, "a": -0.053}, "volume_above_measured_percent": -2.2}, {"method": "optB88-vdW", "program": "VASP 6.6.1", "values": {"volume": 32.11, "a": 7.277}, "minus_measured": {"volume": -0.72, "a": -0.054}, "volume_above_measured_percent": -2.2}, {"method": "PBE+D3", "program": "our DFT code", "values": {"volume": 30.76, "a": 7.173}, "minus_measured": {"volume": -2.07, "a": -0.158}, "volume_above_measured_percent": -6.3, "vCPU_hours": 0.023, "longest_run": "Our DFT code, PBE+D3 relaxation (3 atoms, 5×5×5 k-mesh, 4 steps): 4 s on 4 vCPUs (AMD EPYC)"}, {"method": "rev-vdW-DF2", "program": "VASP 6.6.1", "values": {"volume": 32.18, "a": 7.282}, "minus_measured": {"volume": -0.65, "a": -0.049}, "volume_above_measured_percent": -2.0}, {"method": "revPBE+D3", "program": "our DFT code", "values": {"volume": 30.37, "a": 7.143}, "minus_measured": {"volume": -2.46, "a": -0.188}, "volume_above_measured_percent": -7.5, "vCPU_hours": 0.02, "longest_run": "Our DFT code, revPBE+D3 relaxation (3 atoms, 5×5×5 k-mesh, 5 steps): 2 s on 4 vCPUs (AMD EPYC)"}, {"method": "rVV10", "program": "VASP 6.6.1", "values": {"volume": 32.4, "a": 7.298}, "minus_measured": {"volume": -0.43, "a": -0.033}, "volume_above_measured_percent": -1.3}, {"method": "vdW-DF-cx", "program": "VASP 6.6.1", "values": {"volume": 32.7, "a": 7.321}, "minus_measured": {"volume": -0.13, "a": -0.01}, "volume_above_measured_percent": -0.4}, {"method": "vdW-DF2", "program": "VASP 6.6.1", "values": {"volume": 33.54, "a": 7.383}, "minus_measured": {"volume": 0.71, "a": 0.052}, "volume_above_measured_percent": 2.2}, {"method": "vdW-DF3-opt2", "program": "VASP 6.6.1", "values": {"volume": 31.79, "a": 7.253}, "minus_measured": {"volume": -1.04, "a": -0.078}, "volume_above_measured_percent": -3.2}], "meta-GGAs": [{"method": "LAK", "program": "VASP 6.6.1", "values": {"volume": 32.11, "a": 7.276}, "minus_measured": {"volume": -0.72, "a": -0.055}, "volume_above_measured_percent": -2.2}, {"method": "MS2", "program": "VASP 6.6.1", "values": {"volume": 31.75, "a": 7.25}, "minus_measured": {"volume": -1.08, "a": -0.081}, "volume_above_measured_percent": -3.3}, {"method": "OFR2", "program": "VASP 6.6.1", "values": {"volume": 30.93, "a": 7.187}, "minus_measured": {"volume": -1.9, "a": -0.144}, "volume_above_measured_percent": -5.8}, {"method": "revTPSS", "program": "VASP 6.6.1", "values": {"volume": 32.87, "a": 7.334}, "minus_measured": {"volume": 0.04, "a": 0.003}, "volume_above_measured_percent": 0.1}, {"method": "r²SCAN", "program": "our DFT code", "values": {"volume": 32.14, "a": 7.279}, "minus_measured": {"volume": -0.69, "a": -0.052}, "volume_above_measured_percent": -2.1, "vCPU_hours": 0.026, "longest_run": "Our DFT code, r²SCAN single point (3 atoms, 5×5×5 k-mesh, spin-polarised): 3 s on 4 vCPUs (AMD EPYC)"}, {"method": "r²SCAN", "program": "VASP 6.6.1", "values": {"volume": 31.99, "a": 7.268}, "minus_measured": {"volume": -0.84, "a": -0.063}, "volume_above_measured_percent": -2.6}, {"method": "r²SCAN", "program": "ABINIT 10.8.3", "values": {"volume": 32.3, "a": 7.291}, "minus_measured": {"volume": -0.53, "a": -0.04}, "volume_above_measured_percent": -1.6}, {"method": "r²SCAN+D3", "program": "our DFT code", "values": {"volume": 31.2, "a": 7.207}, "minus_measured": {"volume": -1.63, "a": -0.124}, "volume_above_measured_percent": -5.0, "vCPU_hours": 0.028, "longest_run": "Our DFT code, r²SCAN+D3 single point (3 atoms, 5×5×5 k-mesh, spin-polarised): 4 s on 4 vCPUs (AMD EPYC)"}, {"method": "r²SCAN+D4", "program": "our DFT code", "values": {"volume": 31.89, "a": 7.26}, "minus_measured": {"volume": -0.94, "a": -0.071}, "volume_above_measured_percent": -2.9, "vCPU_hours": 0.02, "longest_run": "Our DFT code, r²SCAN+D4 single point (3 atoms, 5×5×5 k-mesh, spin-polarised): 3 s on 4 vCPUs (AMD EPYC)"}, {"method": "r²SCAN+rVV10", "program": "our DFT code", "values": {"volume": 31.61, "a": 7.239}, "minus_measured": {"volume": -1.22, "a": -0.092}, "volume_above_measured_percent": -3.7, "vCPU_hours": 0.046, "longest_run": "Our DFT code, r²SCAN+rVV10 single point (3 atoms, 5×5×5 k-mesh, spin-polarised): 8 s on 4 vCPUs (AMD EPYC)"}, {"method": "r²SCAN-L", "program": "VASP 6.6.1", "values": {"volume": 31.58, "a": 7.237}, "minus_measured": {"volume": -1.25, "a": -0.094}, "volume_above_measured_percent": -3.8}, {"method": "SCAN", "program": "VASP 6.6.1", "values": {"volume": 31.64, "a": 7.241}, "minus_measured": {"volume": -1.19, "a": -0.09}, "volume_above_measured_percent": -3.6}], "hybrid functionals": [{"method": "B3LYP", "program": "our DFT code", "values": {"volume": 33.06, "a": 7.348}, "minus_measured": {"volume": 0.23, "a": 0.017}, "volume_above_measured_percent": 0.7, "vCPU_hours": 0.2, "longest_run": "Our DFT code, B3LYP relaxation (3 atoms, 4×4×4 k-mesh, 4 steps): 34 s on 16 vCPUs (AMD EPYC)"}, {"method": "HSE06", "program": "our DFT code", "values": {"volume": 32.14, "a": 7.279}, "minus_measured": {"volume": -0.69, "a": -0.052}, "volume_above_measured_percent": -2.1, "vCPU_hours": 0.1, "longest_run": "Our DFT code, HSE06 relaxation (3 atoms, 4×4×4 k-mesh, 2 steps): 10 s on 16 vCPUs (Intel Xeon)"}, {"method": "HSE06", "program": "VASP 6.6.1", "values": {"volume": 32.34, "a": 7.294}, "minus_measured": {"volume": -0.49, "a": -0.037}, "volume_above_measured_percent": -1.5}, {"method": "HSE06+D3", "program": "our DFT code", "values": {"volume": 29.46, "a": 7.071}, "minus_measured": {"volume": -3.37, "a": -0.26}, "volume_above_measured_percent": -10.3, "vCPU_hours": 0.18, "longest_run": "Our DFT code, HSE06+D3 relaxation (3 atoms, 4×4×4 k-mesh, 4 steps): 24 s on 16 vCPUs (Intel Xeon)"}, {"method": "HSEsol", "program": "our DFT code", "values": {"volume": 31.53, "a": 7.233}, "minus_measured": {"volume": -1.3, "a": -0.098}, "volume_above_measured_percent": -4.0, "vCPU_hours": 0.13, "longest_run": "Our DFT code, HSEsol relaxation (3 atoms, 4×4×4 k-mesh, 4 steps): 15 s on 16 vCPUs (AMD EPYC)"}, {"method": "PBE0", "program": "our DFT code", "values": {"volume": 32.14, "a": 7.279}, "minus_measured": {"volume": -0.69, "a": -0.052}, "volume_above_measured_percent": -2.1, "vCPU_hours": 0.072, "longest_run": "Our DFT code, PBE0 relaxation (3 atoms, 4×4×4 k-mesh, 2 steps): 5 s on 16 vCPUs (AMD EPYC)"}, {"method": "r²SCAN0", "program": "our DFT code", "values": {"volume": 31.99, "a": 7.268}, "minus_measured": {"volume": -0.84, "a": -0.063}, "volume_above_measured_percent": -2.6, "vCPU_hours": 0.093, "longest_run": "Our DFT code, r²SCAN0 relaxation (3 atoms, 4×4×4 k-mesh, 3 steps): 10 s on 16 vCPUs (AMD EPYC)"}, {"method": "r²SCANh", "program": "our DFT code", "values": {"volume": 32.14, "a": 7.279}, "minus_measured": {"volume": -0.69, "a": -0.052}, "volume_above_measured_percent": -2.1, "vCPU_hours": 0.079, "longest_run": "Our DFT code, r²SCANh relaxation (3 atoms, 4×4×4 k-mesh, 2 steps): 9 s on 16 vCPUs (AMD EPYC)"}]}}